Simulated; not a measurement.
{"formula": "HoCoO3", "space_group": "Pnma", "property": "cell", "units": {"volume": "Å³ per atom", "a": "Å", "b": "Å", "c": "Å"}, "notes": ["The measured volume is a single paper's, mostly at room temperature, and other papers' can differ from it by 1 or 2%.", "A calculated cell leaves out zero-point and thermal expansion, unless its method names them.", "The starting structure is a measured one from the Crystallography Open Database, with 20 atoms in the primitive cell.", "Our PAW files hold the 4f electrons of Ho in the core, as those of a trivalent ion, so its 4f moments and levels are left out unless a method treats that shell by name.", "The ground states with a U are in r²SCAN+U (U = 2.3 eV on Co) and PBE+U (U = 3.32 eV on Co).", "A method without structure_from relaxed the crystal itself. Its time sums all of its runs on this crystal, with any search of magnetic orders. A method with structure_from starts from that ground state, whose runs its time leaves out, and so does one with relaxed_again_from, which then relaxes the crystal by its own method. Runs on elements and free atoms, which many crystals share, are mostly left out too. Machines differ, so like runs' times can differ severalfold. K-points are counted before symmetry."], "measured": [{"quantity": "volume", "value": 10.27, "conditions": "at an unlisted temperature", "source": "Alonso et al., Journal of Materials Chemistry 16, 1555, 2006; COD 7221402"}, {"quantity": "a", "value": 5.416, "conditions": "at an unlisted temperature", "source": "Alonso et al., Journal of Materials Chemistry 16, 1555, 2006; COD 7221402"}, {"quantity": "b", "value": 7.375, "conditions": "at an unlisted temperature", "source": "Alonso et al., Journal of Materials Chemistry 16, 1555, 2006; COD 7221402"}, {"quantity": "c", "value": 5.144, "conditions": "at an unlisted temperature", "source": "Alonso et al., Journal of Materials Chemistry 16, 1555, 2006; COD 7221402"}], "calculated": {"the local density approximation": [{"method": "LDA", "program": "our DFT code", "values": {"volume": 9.64, "a": 5.383, "b": 7.197, "c": 4.976}, "minus_measured": {"volume": -0.63, "a": -0.033, "b": -0.178, "c": -0.168}, "volume_above_measured_percent": -6.2, "vCPU_hours": 0.91, "longest_run": "Our DFT code, LDA single point (20 atoms, 96 k-points, spin-polarised, light settings): 3.0 min on 4 vCPUs (AMD EPYC)"}], "GGAs": [{"method": "AM05", "program": "VASP 6.6.1", "values": {"volume": 9.96, "a": 5.434, "b": 7.274, "c": 5.041}, "minus_measured": {"volume": -0.31, "a": 0.018, "b": -0.101, "c": -0.103}, "volume_above_measured_percent": -3.0}, {"method": "BLYP", "program": "our DFT code", "values": {"volume": 10.78, "a": 5.555, "b": 7.46, "c": 5.201}, "minus_measured": {"volume": 0.51, "a": 0.139, "b": 0.085, "c": 0.057}, "volume_above_measured_percent": 4.9, "vCPU_hours": 5.1, "longest_run": "Our DFT code, BLYP relaxation (20 atoms, 160 k-points, spin-polarised, 9 steps): 7.2 min on 16 vCPUs (Intel Xeon)"}, {"method": "PBE", "program": "VASP 6.6.1", "values": {"volume": 10.4, "a": 5.498, "b": 7.377, "c": 5.127}, "minus_measured": {"volume": 0.13, "a": 0.082, "b": 0.002, "c": -0.017}, "volume_above_measured_percent": 1.2}, {"method": "PBE", "program": "our DFT code", "values": {"volume": 10.38, "a": 5.496, "b": 7.372, "c": 5.123}, "minus_measured": {"volume": 0.11, "a": 0.08, "b": -0.003, "c": -0.021}, "volume_above_measured_percent": 1.0, "vCPU_hours": 4.7, "longest_run": "Our DFT code, PBE single point (20 atoms, 72 k-points, spin-polarised, light settings): 4.4 min on 4 vCPUs (Intel Xeon)"}, {"method": "PBEsol", "program": "our DFT code", "values": {"volume": 9.95, "a": 5.431, "b": 7.272, "c": 5.037}, "minus_measured": {"volume": -0.32, "a": 0.015, "b": -0.103, "c": -0.107}, "volume_above_measured_percent": -3.2, "vCPU_hours": 4.3, "longest_run": "Our DFT code, PBEsol single point (40 atoms, 48 k-points, spin-polarised, light settings): 3.8 min on 16 vCPUs (Intel Xeon)"}, {"method": "PBEsol", "program": "VASP 6.6.1", "values": {"volume": 9.96, "a": 5.434, "b": 7.275, "c": 5.041}, "minus_measured": {"volume": -0.31, "a": 0.018, "b": -0.1, "c": -0.103}, "volume_above_measured_percent": -3.0}, {"method": "revPBE", "program": "our DFT code", "values": {"volume": 10.59, "a": 5.527, "b": 7.423, "c": 5.164}, "minus_measured": {"volume": 0.32, "a": 0.111, "b": 0.048, "c": 0.02}, "volume_above_measured_percent": 3.1, "vCPU_hours": 6.0, "longest_run": "Our DFT code, revPBE relaxation (20 atoms, 160 k-points, spin-polarised, 9 steps): 6.2 min on 16 vCPUs (AMD EPYC)"}, {"method": "RPBE", "program": "our DFT code", "values": {"volume": 10.68, "a": 5.539, "b": 7.444, "c": 5.179}, "minus_measured": {"volume": 0.41, "a": 0.123, "b": 0.069, "c": 0.035}, "volume_above_measured_percent": 3.9, "vCPU_hours": 22, "longest_run": "Our DFT code, RPBE relaxation (40 atoms, 96 k-points, spin-polarised, 9 steps): 29 min on 32 vCPUs (Intel Xeon)"}], "GGAs with dispersion forces": [{"method": "BEEF-vdW", "program": "VASP 6.6.1", "values": {"volume": 10.56, "a": 5.519, "b": 7.413, "c": 5.163}, "minus_measured": {"volume": 0.29, "a": 0.103, "b": 0.038, "c": 0.019}, "volume_above_measured_percent": 2.8}, {"method": "optB86b-vdW", "program": "VASP 6.6.1", "values": {"volume": 10.17, "a": 5.465, "b": 7.326, "c": 5.078}, "minus_measured": {"volume": -0.1, "a": 0.049, "b": -0.049, "c": -0.066}, "volume_above_measured_percent": -1.0}, {"method": "optB88-vdW", "program": "VASP 6.6.1", "values": {"volume": 10.3, "a": 5.485, "b": 7.354, "c": 5.108}, "minus_measured": {"volume": 0.03, "a": 0.069, "b": -0.021, "c": -0.036}, "volume_above_measured_percent": 0.3}, {"method": "PBE+D3", "program": "our DFT code", "values": {"volume": 10.19, "a": 5.466, "b": 7.33, "c": 5.085}, "minus_measured": {"volume": -0.08, "a": 0.05, "b": -0.045, "c": -0.059}, "volume_above_measured_percent": -0.8, "vCPU_hours": 3.6, "longest_run": "Our DFT code, PBE+D3 single point (40 atoms, 48 k-points, spin-polarised, light settings): 4.2 min on 16 vCPUs (AMD EPYC)"}, {"method": "rev-vdW-DF2", "program": "VASP 6.6.1", "values": {"volume": 10.18, "a": 5.47, "b": 7.327, "c": 5.081}, "minus_measured": {"volume": -0.09, "a": 0.054, "b": -0.048, "c": -0.063}, "volume_above_measured_percent": -0.9}, {"method": "revPBE+D3", "program": "our DFT code", "values": {"volume": 10.21, "a": 5.47, "b": 7.338, "c": 5.088}, "minus_measured": {"volume": -0.06, "a": 0.054, "b": -0.037, "c": -0.056}, "volume_above_measured_percent": -0.6, "vCPU_hours": 4.1, "longest_run": "Our DFT code, revPBE+D3 single point (40 atoms, 48 k-points, spin-polarised, light settings): 5.5 min on 16 vCPUs (AMD EPYC)"}, {"method": "rVV10", "program": "VASP 6.6.1", "values": {"volume": 10.59, "a": 5.535, "b": 7.418, "c": 5.16}, "minus_measured": {"volume": 0.32, "a": 0.119, "b": 0.043, "c": 0.016}, "volume_above_measured_percent": 3.1}, {"method": "vdW-DF-cx", "program": "VASP 6.6.1", "values": {"volume": 10.04, "a": 5.443, "b": 7.298, "c": 5.053}, "minus_measured": {"volume": -0.23, "a": 0.027, "b": -0.077, "c": -0.091}, "volume_above_measured_percent": -2.3}, {"method": "vdW-DF2", "program": "VASP 6.6.1", "values": {"volume": 11.08, "a": 5.613, "b": 7.524, "c": 5.247}, "minus_measured": {"volume": 0.81, "a": 0.197, "b": 0.149, "c": 0.103}, "volume_above_measured_percent": 7.9}, {"method": "vdW-DF3-opt2", "program": "VASP 6.6.1", "values": {"volume": 10.14, "a": 5.463, "b": 7.316, "c": 5.072}, "minus_measured": {"volume": -0.13, "a": 0.047, "b": -0.059, "c": -0.072}, "volume_above_measured_percent": -1.3}], "meta-GGAs": [{"method": "LAK", "program": "VASP 6.6.1", "values": {"volume": 10.47, "a": 5.458, "b": 7.427, "c": 5.165}, "minus_measured": {"volume": 0.2, "a": 0.042, "b": 0.052, "c": 0.021}, "volume_above_measured_percent": 1.9}, {"method": "MS2", "program": "VASP 6.6.1", "values": {"volume": 10.06, "a": 5.384, "b": 7.335, "c": 5.094}, "minus_measured": {"volume": -0.21, "a": -0.032, "b": -0.04, "c": -0.05}, "volume_above_measured_percent": -2.1}, {"method": "revTPSS", "program": "VASP 6.6.1", "values": {"volume": 10.14, "a": 5.453, "b": 7.334, "c": 5.07}, "minus_measured": {"volume": -0.13, "a": 0.037, "b": -0.041, "c": -0.074}, "volume_above_measured_percent": -1.3}, {"method": "r²SCAN", "program": "our DFT code", "values": {"volume": 10.08, "a": 5.413, "b": 7.32, "c": 5.09}, "minus_measured": {"volume": -0.19, "a": -0.003, "b": -0.055, "c": -0.054}, "volume_above_measured_percent": -1.8, "vCPU_hours": 1.7, "longest_run": "Our DFT code, r²SCAN relaxation (20 atoms, 200 k-points, spin-polarised, 5 steps): 86 s on 16 vCPUs (AMD EPYC)"}, {"method": "r²SCAN", "program": "VASP 6.6.1", "values": {"volume": 10.12, "a": 5.41, "b": 7.334, "c": 5.1}, "minus_measured": {"volume": -0.15, "a": -0.006, "b": -0.041, "c": -0.044}, "volume_above_measured_percent": -1.5}, {"method": "r²SCAN+D3", "program": "our DFT code", "values": {"volume": 10.0, "a": 5.399, "b": 7.302, "c": 5.074}, "minus_measured": {"volume": -0.27, "a": -0.017, "b": -0.073, "c": -0.07}, "volume_above_measured_percent": -2.7, "vCPU_hours": 1.4, "longest_run": "Our DFT code, r²SCAN+D3 single point (40 atoms, 48 k-points, spin-polarised, light settings): 62 s on 16 vCPUs (AMD EPYC)"}, {"method": "r²SCAN+D4", "program": "our DFT code", "values": {"volume": 10.02, "a": 5.402, "b": 7.305, "c": 5.079}, "minus_measured": {"volume": -0.25, "a": -0.014, "b": -0.07, "c": -0.065}, "volume_above_measured_percent": -2.5, "vCPU_hours": 1.7, "longest_run": "Our DFT code, r²SCAN+D4 relaxation (20 atoms, 200 k-points, spin-polarised, 5 steps): 88 s on 16 vCPUs (AMD EPYC)"}, {"method": "r²SCAN+rVV10", "program": "our DFT code", "values": {"volume": 9.99, "a": 5.399, "b": 7.3, "c": 5.071}, "minus_measured": {"volume": -0.28, "a": -0.017, "b": -0.075, "c": -0.073}, "volume_above_measured_percent": -2.7, "vCPU_hours": 1.8, "longest_run": "Our DFT code, r²SCAN+rVV10 single point (40 atoms, 48 k-points, spin-polarised, light settings): 73 s on 16 vCPUs (Intel Xeon)"}], "functionals with a Hubbard U": [{"method": "PBE+U", "program": "our DFT code", "values": {"volume": 10.42, "a": 5.47, "b": 7.397, "c": 5.149}, "minus_measured": {"volume": 0.15, "a": 0.054, "b": 0.022, "c": 0.005}, "volume_above_measured_percent": 1.4, "vCPU_hours": 14, "longest_run": "Our DFT code, PBE+U relaxation (20 atoms, 180 k-points, spin-polarised, 18 steps): 30 min on 16 vCPUs (Intel Xeon)"}, {"method": "r²SCAN+U", "program": "our DFT code", "values": {"volume": 10.11, "a": 5.403, "b": 7.334, "c": 5.105}, "minus_measured": {"volume": -0.16, "a": -0.013, "b": -0.041, "c": -0.039}, "volume_above_measured_percent": -1.5, "vCPU_hours": 2.5, "longest_run": "Our DFT code, r²SCAN+U search for the lowest filling of the orbitals (20 atoms, 18 k-points, spin-polarised, light settings): 11 min on 4 vCPUs (AMD EPYC)"}], "hybrid functionals": [{"method": "B3LYP", "program": "our DFT code", "values": {"volume": 10.38, "a": 5.446, "b": 7.39, "c": 5.16}, "minus_measured": {"volume": 0.11, "a": 0.03, "b": 0.015, "c": 0.016}, "volume_above_measured_percent": 1.1, "vCPU_hours": 14, "longest_run": "Our DFT code, B3LYP single point (20 atoms, 36 k-points, spin-polarised): 9.4 min on 16 vCPUs (Intel Xeon)"}, {"method": "HSE06", "program": "our DFT code", "values": {"volume": 10.03, "a": 5.374, "b": 7.315, "c": 5.101}, "minus_measured": {"volume": -0.24, "a": -0.042, "b": -0.06, "c": -0.043}, "volume_above_measured_percent": -2.4, "vCPU_hours": 12, "longest_run": "Our DFT code, HSE06 single point (20 atoms, 36 k-points, spin-polarised): 9.9 min on 16 vCPUs (AMD EPYC)"}, {"method": "HSE06+D3", "program": "our DFT code", "values": {"volume": 9.81, "a": 5.335, "b": 7.266, "c": 5.06}, "minus_measured": {"volume": -0.46, "a": -0.081, "b": -0.109, "c": -0.084}, "volume_above_measured_percent": -4.5, "vCPU_hours": 16, "longest_run": "Our DFT code, HSE06+D3 single point (20 atoms, 36 k-points, spin-polarised): 13 min on 16 vCPUs (AMD EPYC)"}, {"method": "HSEsol", "program": "our DFT code", "values": {"volume": 9.75, "a": 5.326, "b": 7.251, "c": 5.049}, "minus_measured": {"volume": -0.52, "a": -0.09, "b": -0.124, "c": -0.095}, "volume_above_measured_percent": -5.1, "vCPU_hours": 18, "longest_run": "Our DFT code, HSEsol single point (20 atoms, 36 k-points, spin-polarised): 24 min on 16 vCPUs (AMD EPYC)"}, {"method": "PBE0", "program": "our DFT code", "values": {"volume": 10.03, "a": 5.373, "b": 7.316, "c": 5.102}, "minus_measured": {"volume": -0.24, "a": -0.043, "b": -0.059, "c": -0.042}, "volume_above_measured_percent": -2.4, "vCPU_hours": 14, "longest_run": "Our DFT code, PBE0 single point (20 atoms, 36 k-points, spin-polarised): 11 min on 16 vCPUs (AMD EPYC)"}, {"method": "r²SCAN0", "program": "our DFT code", "values": {"volume": 9.89, "a": 5.339, "b": 7.289, "c": 5.085}, "minus_measured": {"volume": -0.38, "a": -0.077, "b": -0.086, "c": -0.059}, "volume_above_measured_percent": -3.7, "vCPU_hours": 47, "longest_run": "Our DFT code, r²SCAN0 relaxation (20 atoms, 36 k-points, spin-polarised, 15 steps): 74 min on 16 vCPUs (Intel Xeon)"}, {"method": "r²SCANh", "program": "our DFT code", "values": {"volume": 10.0, "a": 5.379, "b": 7.307, "c": 5.088}, "minus_measured": {"volume": -0.27, "a": -0.037, "b": -0.068, "c": -0.056}, "volume_above_measured_percent": -2.7, "vCPU_hours": 15, "longest_run": "Our DFT code, r²SCANh single point (20 atoms, 36 k-points, spin-polarised): 13 min on 16 vCPUs (AMD EPYC)"}]}, "without_a_value": [{"methods": ["r²SCAN in ABINIT"], "why": "Our set-up doesn't run it."}, {"methods": ["SCAN in VASP"], "why": "Our set-up doesn't run it."}, {"methods": ["r²SCAN-L in VASP"], "why": "Our set-up doesn't run it."}, {"methods": ["OFR2 in VASP"], "why": "Our set-up doesn't run it."}]}